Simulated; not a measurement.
{"formula": "Fe3C", "space_group": "Pnma", "property": "magnetic order and moments", "units": {}, "notes": ["A real order can be non-collinear, or repeat over a longer distance than any of the few arrangements that are calculated.", "The measured volume is a single paper's, mostly at room temperature, and other papers' can differ from it by 1 or 2%.", "The starting structure is a measured one from the Crystallography Open Database, with 16 atoms in the primitive cell.", "Each ground state has the lowest of a few collinear magnetic orders, which needn't be the real crystal's.", "A method without structure_from relaxed the crystal itself. Its time sums all of its runs on this crystal, with any search of magnetic orders. A method with structure_from starts from that ground state, whose runs its time leaves out, and so does one with relaxed_again_from, which then relaxes the crystal by its own method. Runs on elements and free atoms, which many crystals share, are mostly left out too. Machines differ, so like runs' times can differ severalfold. K-points are counted before symmetry."], "measured": [{"quantity": "magnetic order", "value": "ferromagnetic", "source": "quoted by Biele et al., International Journal of Thermophysics, 2022"}], "calculated": {"the local density approximation": [{"method": "LDA, among collinear orders", "program": "our DFT code", "qualified_as": {"magnetic order": "undecided"}, "values": {"magnetic order": "ferrimagnetic"}, "volume_above_measured_percent": -13.5, "vCPU_hours": 70, "longest_run": "Our DFT code, LDA relaxation (16 atoms, 648 k-points, spin-polarised, 9 steps): 19 min on 32 vCPUs (AMD EPYC)"}], "GGAs": [{"method": "AM05, among collinear orders", "program": "VASP 6.6.1", "values": {"magnetic order": "ferromagnetic"}, "volume_above_measured_percent": -7.9}, {"method": "BLYP, among collinear orders", "program": "our DFT code", "values": {"magnetic order": "ferromagnetic"}, "volume_above_measured_percent": 2.3, "vCPU_hours": 4.4, "longest_run": "Our DFT code, BLYP relaxation (16 atoms, 240 k-points, spin-polarised, 7 steps): 2.9 min on 16 vCPUs (Intel Xeon)"}, {"method": "PBE, among collinear orders", "program": "VASP 6.6.1", "values": {"magnetic order": "ferromagnetic"}, "volume_above_measured_percent": -2.6}, {"method": "PBE, among collinear orders", "program": "our DFT code", "values": {"magnetic order": "ferromagnetic"}, "volume_above_measured_percent": -2.7, "vCPU_hours": 5.5, "longest_run": "Our DFT code, PBE relaxation (16 atoms, 240 k-points, spin-polarised, 8 steps): 4.5 min on 16 vCPUs (Intel Xeon)"}, {"method": "PBEsol, among collinear orders", "program": "our DFT code", "values": {"magnetic order": "ferromagnetic"}, "volume_above_measured_percent": -7.3, "vCPU_hours": 4.8, "longest_run": "Our DFT code, PBEsol single point, with its SCF unconverged (16 atoms, 240 k-points, spin-polarised, light settings): 7.6 min on 4 vCPUs (AMD EPYC)"}, {"method": "PBEsol, among collinear orders", "program": "VASP 6.6.1", "values": {"magnetic order": "ferromagnetic"}, "volume_above_measured_percent": -7.2}, {"method": "revPBE, among collinear orders", "program": "our DFT code", "values": {"magnetic order": "ferromagnetic"}, "volume_above_measured_percent": -0.6, "vCPU_hours": 3.9, "longest_run": "Our DFT code, revPBE single point (16 atoms, 200 k-points, spin-polarised, light settings): 2.3 min on 4 vCPUs (Intel Xeon)"}, {"method": "RPBE, among collinear orders", "program": "our DFT code", "values": {"magnetic order": "ferromagnetic"}, "volume_above_measured_percent": 0.2, "vCPU_hours": 4.5, "longest_run": "Our DFT code, RPBE relaxation (16 atoms, 240 k-points, spin-polarised, 7 steps): 3.1 min on 16 vCPUs (Intel Xeon)"}], "GGAs with dispersion forces": [{"method": "BEEF-vdW, among collinear orders", "program": "VASP 6.6.1", "values": {"magnetic order": "ferromagnetic"}, "volume_above_measured_percent": -0.8}, {"method": "optB86b-vdW, among collinear orders", "program": "VASP 6.6.1", "values": {"magnetic order": "ferromagnetic"}, "volume_above_measured_percent": -4.8}, {"method": "optB88-vdW, among collinear orders", "program": "VASP 6.6.1", "values": {"magnetic order": "ferromagnetic"}, "volume_above_measured_percent": -3.0}, {"method": "PBE+D3, among collinear orders", "program": "our DFT code", "values": {"magnetic order": "ferromagnetic"}, "volume_above_measured_percent": -5.3, "vCPU_hours": 5.2, "longest_run": "Our DFT code, PBE+D3 single point (32 atoms, 120 k-points, spin-polarised, light settings): 4.3 min on 16 vCPUs (AMD EPYC)"}, {"method": "rev-vdW-DF2, among collinear orders", "program": "VASP 6.6.1", "values": {"magnetic order": "ferromagnetic"}, "volume_above_measured_percent": -4.6}, {"method": "revPBE+D3, among collinear orders", "program": "our DFT code", "values": {"magnetic order": "ferromagnetic"}, "volume_above_measured_percent": -5.7, "vCPU_hours": 4.2, "longest_run": "Our DFT code, revPBE+D3 single point (32 atoms, 120 k-points, spin-polarised, light settings): 4.0 min on 16 vCPUs (AMD EPYC)"}, {"method": "rVV10, among collinear orders", "program": "VASP 6.6.1", "values": {"magnetic order": "ferromagnetic"}, "volume_above_measured_percent": -1.3}, {"method": "vdW-DF-cx, among collinear orders", "program": "VASP 6.6.1", "values": {"magnetic order": "ferromagnetic"}, "volume_above_measured_percent": -6.1}, {"method": "vdW-DF2, among collinear orders", "program": "VASP 6.6.1", "values": {"magnetic order": "ferromagnetic"}, "volume_above_measured_percent": 4.9}, {"method": "vdW-DF3-opt2, among collinear orders", "program": "VASP 6.6.1", "values": {"magnetic order": "ferromagnetic"}, "volume_above_measured_percent": -5.1}], "meta-GGAs": [{"method": "LAK, among collinear orders", "program": "VASP 6.6.1", "values": {"magnetic order": "ferromagnetic"}, "volume_above_measured_percent": 6.6}, {"method": "MS2, among collinear orders", "program": "VASP 6.6.1", "notes": ["In our tests on magnetic metals, MS2's runs in VASP on one structure settled in states up to 0.17 eV per atom apart."], "values": {"magnetic order": "ferromagnetic"}, "volume_above_measured_percent": -4.1}, {"method": "OFR2, among collinear orders", "program": "VASP 6.6.1", "values": {"magnetic order": "ferromagnetic"}, "volume_above_measured_percent": -4.4}, {"method": "revTPSS, among collinear orders", "program": "VASP 6.6.1", "values": {"magnetic order": "ferromagnetic"}, "volume_above_measured_percent": -5.8}, {"method": "r²SCAN+D3, among collinear orders", "program": "our DFT code", "notes": ["In our tests, without D3, r²SCAN made most magnetic metals' net moments too large, a few by over half. A weak moment can be several times too large, and even a large one may not be real."], "values": {"magnetic order": "ferromagnetic"}, "volume_above_measured_percent": -2.2, "vCPU_hours": 9.2, "longest_run": "Our DFT code, r²SCAN+D3 relaxation (16 atoms, 240 k-points, spin-polarised, 12 steps): 8.1 min on 16 vCPUs (Intel Xeon)"}, {"method": "r²SCAN+D4, among collinear orders", "program": "our DFT code", "notes": ["In our tests, without D4, r²SCAN made most magnetic metals' net moments too large, a few by over half. A weak moment can be several times too large, and even a large one may not be real."], "values": {"magnetic order": "ferromagnetic"}, "volume_above_measured_percent": -1.8, "vCPU_hours": 11, "longest_run": "Our DFT code, r²SCAN+D4 relaxation (16 atoms, 240 k-points, spin-polarised, 20 steps): 13 min on 16 vCPUs (Intel Xeon)"}, {"method": "r²SCAN+rVV10, among collinear orders", "program": "our DFT code", "notes": ["In our tests, without rVV10, r²SCAN made most magnetic metals' net moments too large, a few by over half. A weak moment can be several times too large, and even a large one may not be real."], "values": {"magnetic order": "ferromagnetic"}, "volume_above_measured_percent": -1.9, "vCPU_hours": 6.9, "longest_run": "Our DFT code, r²SCAN+rVV10 relaxation (16 atoms, 240 k-points, spin-polarised, 10 steps): 4.8 min on 16 vCPUs (AMD EPYC)"}, {"method": "r²SCAN, among collinear orders", "program": "our DFT code", "notes": ["In our tests r²SCAN made most magnetic metals' net moments too large, a few by over half. A weak moment can be several times too large, and even a large one may not be real."], "values": {"magnetic order": "ferromagnetic"}, "volume_above_measured_percent": -0.9, "vCPU_hours": 8.5, "longest_run": "Our DFT code, r²SCAN relaxation (16 atoms, 240 k-points, spin-polarised, 10 steps): 4.4 min on 16 vCPUs (Intel Xeon)"}, {"method": "r²SCAN, among collinear orders", "program": "VASP 6.6.1", "notes": ["In our tests r²SCAN made most magnetic metals' net moments too large, a few by over half. A weak moment can be several times too large, and even a large one may not be real."], "values": {"magnetic order": "ferromagnetic"}, "volume_above_measured_percent": -1.1}, {"method": "r²SCAN, among collinear orders", "program": "ABINIT 10.8.3", "notes": ["In our tests r²SCAN made most magnetic metals' net moments too large, a few by over half. A weak moment can be several times too large, and even a large one may not be real."], "values": {"magnetic order": "ferromagnetic"}, "volume_above_measured_percent": -0.5}], "hybrid functionals": [{"method": "B3LYP, among a few collinear orders from r²SCAN's search", "program": "our DFT code", "notes": ["In a magnetic alloy or element, B3LYP has several states of the d orbitals, and one of lower symmetry may lie below this one. In our tests in HSE06 one did in four of eight such metals, by 0.04 to 0.21 eV per atom. Opposed spins can themselves lower the symmetry and reach such a state, so the difference between the two orders may be off by as much."], "values": {"magnetic order": "ferromagnetic"}, "volume_above_measured_percent": 7.1, "vCPU_hours": 51, "longest_run": "Our DFT code, B3LYP relaxation (16 atoms, 72 k-points, spin-polarised, 8 steps): 65 min on 16 vCPUs (Intel Xeon)"}, {"method": "HSE06+D3, among a few collinear orders from r²SCAN's search", "program": "our DFT code", "notes": ["In a magnetic alloy or element, HSE06+D3 has several states of the d orbitals, and one of lower symmetry may lie below this one. In our tests in HSE06 one did in four of eight such metals, by 0.04 to 0.21 eV per atom. Opposed spins can themselves lower the symmetry and reach such a state, so the difference between the two orders may be off by as much."], "values": {"magnetic order": "ferromagnetic"}, "volume_above_measured_percent": 1.1, "vCPU_hours": 23, "longest_run": "Our DFT code, HSE06+D3 relaxation (16 atoms, 72 k-points, spin-polarised, 9 steps): 21 min on 16 vCPUs (AMD EPYC)"}, {"method": "HSE06, among a few collinear orders from r²SCAN's search", "program": "our DFT code", "notes": ["In a magnetic alloy or element, HSE06 has several states of the d orbitals, and one of lower symmetry may lie below this one. In our tests in HSE06 one did in four of eight such metals, by 0.04 to 0.21 eV per atom. Opposed spins can themselves lower the symmetry and reach such a state, so the difference between the two orders may be off by as much."], "values": {"magnetic order": "ferromagnetic"}, "volume_above_measured_percent": 4.8, "vCPU_hours": 36, "longest_run": "Our DFT code, HSE06 relaxation (16 atoms, 72 k-points, spin-polarised, 9 steps): 39 min on 16 vCPUs (Intel Xeon)"}, {"method": "HSEsol, among a few collinear orders from r²SCAN's search", "program": "our DFT code", "notes": ["In a magnetic alloy or element, HSEsol has several states of the d orbitals, and one of lower symmetry may lie below this one. In our tests in HSE06 one did in four of eight such metals, by 0.04 to 0.21 eV per atom. Opposed spins can themselves lower the symmetry and reach such a state, so the difference between the two orders may be off by as much."], "values": {"magnetic order": "ferromagnetic"}, "volume_above_measured_percent": 0.8, "vCPU_hours": 22, "longest_run": "Our DFT code, HSEsol relaxation (16 atoms, 72 k-points, spin-polarised, 6 steps): 15 min on 16 vCPUs (AMD EPYC)"}, {"method": "PBE0, among a few collinear orders from r²SCAN's search", "program": "our DFT code", "notes": ["In a magnetic alloy or element, PBE0 has several states of the d orbitals, and one of lower symmetry may lie below this one. In our tests in HSE06 one did in four of eight such metals, by 0.04 to 0.21 eV per atom. Opposed spins can themselves lower the symmetry and reach such a state, so the difference between the two orders may be off by as much."], "values": {"magnetic order": "ferromagnetic"}, "volume_above_measured_percent": 3.8, "vCPU_hours": 49, "longest_run": "Our DFT code, PBE0 relaxation (16 atoms, 72 k-points, spin-polarised, 7 steps): 38 min on 16 vCPUs (Intel Xeon)"}, {"method": "r²SCAN0, among a few collinear orders from r²SCAN's search", "program": "our DFT code", "notes": ["In a magnetic alloy or element, r²SCAN0 has several states of the d orbitals, and one of lower symmetry may lie below this one. In our tests in HSE06 one did in four of eight such metals, by 0.04 to 0.21 eV per atom. Opposed spins can themselves lower the symmetry and reach such a state, so the difference between the two orders may be off by as much."], "values": {"magnetic order": "ferromagnetic"}, "volume_above_measured_percent": 8.4, "vCPU_hours": 69, "longest_run": "Our DFT code, r²SCAN0 relaxation (16 atoms, 72 k-points, spin-polarised, 13 steps): 88 min on 16 vCPUs (Intel Xeon)"}, {"method": "r²SCANh, among a few collinear orders from r²SCAN's search", "program": "our DFT code", "notes": ["In a magnetic alloy or element, r²SCANh has several states of the d orbitals, and one of lower symmetry may lie below this one. In our tests in HSE06 one did in four of eight such metals, by 0.04 to 0.21 eV per atom. Opposed spins can themselves lower the symmetry and reach such a state, so the difference between the two orders may be off by as much."], "values": {"magnetic order": "ferromagnetic"}, "volume_above_measured_percent": 3.0, "vCPU_hours": 34, "longest_run": "Our DFT code, r²SCANh relaxation (16 atoms, 72 k-points, spin-polarised, 7 steps): 42 min on 16 vCPUs (Intel Xeon)"}]}, "without_a_value": [{"methods": ["PBE+U in our DFT code"], "why": "Our set-up doesn't run it: PBE+U's Hubbard U and elements' energies were fitted to oxides, and don't hold in an alloy."}, {"methods": ["SCAN in VASP"], "why": "Our set-up doesn't run it."}, {"methods": ["r²SCAN-L in VASP"], "why": "It gave no result. The electrons settled in another state when the bands were calculated."}]}